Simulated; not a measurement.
{"formula": "FeOCl", "space_group": "Pmmn", "property": "magnetic order and moments", "units": {}, "notes": ["A real order can be non-collinear, or repeat over a longer distance than any of the few arrangements that are calculated.", "A calculated order is given here only by its sort, so an antiferromagnetic one may have another pattern than the measured one.", "The measured volume is a single paper's, mostly at room temperature, and other papers' can differ from it by 1 or 2%.", "The starting structure is a measured one from the Crystallography Open Database, with 6 atoms in the primitive cell.", "The ground states with a U are in r²SCAN+U+rVV10 (U = 2.5 eV on Fe) and PBE+U (U = 3.5 eV on Fe).", "Each ground state has the lowest of a few collinear magnetic orders, which needn't be the real crystal's.", "A method without structure_from relaxed the crystal itself. Its time sums all of its runs on this crystal, with any search of magnetic orders. A method with structure_from starts from that ground state, whose runs its time leaves out, and so does one with relaxed_again_from, which then relaxes the crystal by its own method. Runs on elements and free atoms, which many crystals share, are mostly left out too. Machines differ, so like runs' times can differ severalfold. K-points are counted before symmetry."], "caution": "Some of these results are doubtful; see the notes after them.", "measured": [{"quantity": "magnetic order", "value": "antiferromagnetic", "conditions": "in an incommensurate pattern, by x-ray diffraction and magnetic susceptibility, at low temperature", "source": "Zhang et al., Physical Review B, 2012"}], "calculated": {"the local density approximation": [{"method": "LDA, among collinear orders", "program": "our DFT code", "qualified_as": {"magnetic order": "undecided"}, "notes": ["The ground state's runs didn't search the filling of the open d or f shell, so a state of lower energy, perhaps with a gap, may have been missed."], "values": {"magnetic order": "ferromagnetic"}, "volume_above_measured_percent": -19.7, "vCPU_hours": 6.0, "longest_run": "Our DFT code, LDA relaxation (24 atoms, 288 k-points, spin-polarised, 2 steps): 3.2 min on 16 vCPUs (AMD EPYC)"}], "GGAs": [{"method": "BLYP, among collinear orders", "program": "our DFT code", "caution": "Some of these results are doubtful; see the notes after them.", "values": {"magnetic order": "antiferromagnetic"}, "volume_above_measured_percent": 59.2, "vCPU_hours": 3.3, "longest_run": "Our DFT code, BLYP relaxation, unconverged (6 atoms, 336 k-points, spin-polarised, 30 steps): 14 min on 4 vCPUs (Intel Xeon)"}, {"method": "PBE, among collinear orders", "program": "VASP 6.6.1", "values": {"magnetic order": "antiferromagnetic"}, "volume_above_measured_percent": 11.6}, {"method": "PBE, among collinear orders", "program": "our DFT code", "values": {"magnetic order": "antiferromagnetic"}, "volume_above_measured_percent": 12.5, "vCPU_hours": 2.0, "longest_run": "Our DFT code, PBE relaxation (6 atoms, 336 k-points, spin-polarised, 18 steps): 4.9 min on 4 vCPUs (AMD EPYC)"}, {"method": "PBEsol, among collinear orders", "program": "our DFT code", "values": {"magnetic order": "antiferromagnetic"}, "volume_above_measured_percent": -0.1, "vCPU_hours": 2.0, "longest_run": "Our DFT code, PBEsol relaxation (6 atoms, 336 k-points, spin-polarised, 16 steps): 2.0 min on 4 vCPUs (Intel Xeon)"}, {"method": "PBEsol, among collinear orders", "program": "VASP 6.6.1", "values": {"magnetic order": "antiferromagnetic"}, "volume_above_measured_percent": -0.4}, {"method": "revPBE, among collinear orders", "program": "our DFT code", "caution": "Some of these results are doubtful; see the notes after them.", "values": {"magnetic order": "antiferromagnetic"}, "volume_above_measured_percent": 32.5, "vCPU_hours": 1.7, "longest_run": "Our DFT code, revPBE relaxation (6 atoms, 336 k-points, spin-polarised, 28 steps): 4.8 min on 4 vCPUs (Intel Xeon)"}, {"method": "RPBE, among collinear orders", "program": "our DFT code", "caution": "Some of these results are doubtful; see the notes after them.", "values": {"magnetic order": "antiferromagnetic"}, "volume_above_measured_percent": 23.5, "vCPU_hours": 1.5, "longest_run": "Our DFT code, RPBE relaxation (6 atoms, 336 k-points, spin-polarised, 21 steps): 3.5 min on 4 vCPUs (Intel Xeon)"}], "GGAs with dispersion forces": [{"method": "BEEF-vdW, among collinear orders", "program": "VASP 6.6.1", "values": {"magnetic order": "antiferromagnetic"}, "volume_above_measured_percent": 6.3}, {"method": "optB86b-vdW, among collinear orders", "program": "VASP 6.6.1", "values": {"magnetic order": "antiferromagnetic"}, "volume_above_measured_percent": -2.8}, {"method": "optB88-vdW, among collinear orders", "program": "VASP 6.6.1", "values": {"magnetic order": "antiferromagnetic"}, "volume_above_measured_percent": -1.8}, {"method": "PBE+D3, among collinear orders", "program": "our DFT code", "caution": "Some of these results are doubtful; see the notes after them.", "values": {"magnetic order": "antiferromagnetic"}, "volume_above_measured_percent": -0.9, "vCPU_hours": 1.6, "longest_run": "Our DFT code, PBE+D3 relaxation (6 atoms, 336 k-points, spin-polarised, 13 steps): 3.0 min on 4 vCPUs (AMD EPYC)", "notes_on_the_results": {"notes": ["D3's coefficients change steeply with this crystal's size, which may have given it a false cell, energy, modulus or magnetic order."]}}, {"method": "rev-vdW-DF2, among collinear orders", "program": "VASP 6.6.1", "values": {"magnetic order": "antiferromagnetic"}, "volume_above_measured_percent": -2.3}, {"method": "revPBE+D3, among collinear orders", "program": "our DFT code", "caution": "Some of these results are doubtful; see the notes after them.", "values": {"magnetic order": "antiferromagnetic"}, "volume_above_measured_percent": -0.9, "vCPU_hours": 1.1, "longest_run": "Our DFT code, revPBE+D3 relaxation (6 atoms, 336 k-points, spin-polarised, 14 steps): 3.2 min on 4 vCPUs (Intel Xeon)", "notes_on_the_results": {"notes": ["D3's coefficients change steeply with this crystal's size, which may have given it a false cell, energy, modulus or magnetic order."]}}, {"method": "rVV10, among collinear orders", "program": "VASP 6.6.1", "values": {"magnetic order": "antiferromagnetic"}, "volume_above_measured_percent": -1.5}, {"method": "vdW-DF-cx, among collinear orders", "program": "VASP 6.6.1", "values": {"magnetic order": "antiferromagnetic"}, "volume_above_measured_percent": -2.0}, {"method": "vdW-DF2, among collinear orders", "program": "VASP 6.6.1", "values": {"magnetic order": "antiferromagnetic"}, "volume_above_measured_percent": 5.1}, {"method": "vdW-DF3-opt2, among collinear orders", "program": "VASP 6.6.1", "values": {"magnetic order": "antiferromagnetic"}, "volume_above_measured_percent": -3.6}], "meta-GGAs": [{"method": "LAK, among collinear orders", "program": "VASP 6.6.1", "values": {"magnetic order": "antiferromagnetic"}, "volume_above_measured_percent": 1.4}, {"method": "r²SCAN+D3, among collinear orders", "program": "our DFT code", "caution": "Some of these results are doubtful; see the notes after them.", "values": {"magnetic order": "antiferromagnetic"}, "volume_above_measured_percent": -1.0, "vCPU_hours": 1.3, "longest_run": "Our DFT code, r²SCAN+D3 relaxation (6 atoms, 180 k-points, spin-polarised, 11 steps): 4.9 min on 4 vCPUs (Intel Xeon)"}, {"method": "r²SCAN+D4, among collinear orders", "program": "our DFT code", "caution": "Some of these results are doubtful; see the notes after them.", "values": {"magnetic order": "antiferromagnetic"}, "volume_above_measured_percent": -1.0, "vCPU_hours": 1.7, "longest_run": "Our DFT code, r²SCAN+D4 relaxation (6 atoms, 180 k-points, spin-polarised, 11 steps): 4.8 min on 4 vCPUs (Intel Xeon)"}, {"method": "r²SCAN+rVV10, among collinear orders", "program": "our DFT code", "caution": "Some of these results are doubtful; see the notes after them.", "values": {"magnetic order": "antiferromagnetic"}, "volume_above_measured_percent": -2.0, "vCPU_hours": 1.6, "longest_run": "Our DFT code, r²SCAN+rVV10 single point (6 atoms, 384 k-points, spin-polarised): 76 s on 4 vCPUs (Intel Xeon)"}, {"method": "r²SCAN, among collinear orders", "program": "our DFT code", "values": {"magnetic order": "antiferromagnetic"}, "volume_above_measured_percent": 2.5, "vCPU_hours": 1.9, "longest_run": "Our DFT code, r²SCAN relaxation (12 atoms, 40 k-points, spin-polarised, 14 steps): 1.9 min on 16 vCPUs (Intel Xeon)"}, {"method": "r²SCAN, among collinear orders", "program": "VASP 6.6.1", "values": {"magnetic order": "antiferromagnetic"}, "volume_above_measured_percent": 2.2}, {"method": "r²SCAN, among collinear orders", "program": "ABINIT 10.8.3", "values": {"magnetic order": "antiferromagnetic"}, "volume_above_measured_percent": 3.0}], "functionals with a Hubbard U": [{"method": "PBE+U, among collinear orders", "program": "our DFT code", "values": {"magnetic order": "antiferromagnetic"}, "volume_above_measured_percent": 16.4, "vCPU_hours": 1.5, "longest_run": "Our DFT code, PBE+U relaxation (6 atoms, 80 k-points, spin-polarised, 16 steps): 2.0 min on 4 vCPUs (AMD EPYC)"}, {"method": "r²SCAN+U+rVV10, among collinear orders", "program": "our DFT code", "values": {"magnetic order": "antiferromagnetic"}, "volume_above_measured_percent": -0.4, "vCPU_hours": 1.2, "longest_run": "Our DFT code, r²SCAN+U+rVV10 relaxation (6 atoms, 80 k-points, spin-polarised, 11 steps): 2.2 min on 4 vCPUs (Intel Xeon)"}], "hybrid functionals": [{"method": "B3LYP, among a few collinear orders from r²SCAN's search", "program": "our DFT code", "qualified_as": {"magnetic order": "its energy against the other sort of order wasn't established"}, "caution": "Some of these results are doubtful; see the notes after them.", "values": {"magnetic order": "antiferromagnetic"}, "volume_above_measured_percent": 42.0, "vCPU_hours": 26, "longest_run": "Our DFT code, B3LYP relaxation (12 atoms, 32 k-points, spin-polarised, 27 steps): 60 min on 16 vCPUs (AMD EPYC)"}, {"method": "HSE06+D3, among a few collinear orders from r²SCAN's search", "program": "our DFT code", "values": {"magnetic order": "antiferromagnetic"}, "volume_above_measured_percent": -0.9, "vCPU_hours": 6.9, "longest_run": "Our DFT code, HSE06+D3 relaxation (12 atoms, 32 k-points, spin-polarised, 7 steps): 7.8 min on 16 vCPUs (AMD EPYC)"}, {"method": "HSE06, among a few collinear orders from r²SCAN's search", "program": "our DFT code", "qualified_as": {"magnetic order": "its energy against the other sort of order wasn't established"}, "values": {"magnetic order": "antiferromagnetic"}, "volume_above_measured_percent": 12.0, "vCPU_hours": 14, "longest_run": "Our DFT code, HSE06 relaxation (12 atoms, 32 k-points, spin-polarised, 12 steps): 23 min on 16 vCPUs (AMD EPYC)"}, {"method": "HSEsol, among a few collinear orders from r²SCAN's search", "program": "our DFT code", "values": {"magnetic order": "antiferromagnetic"}, "volume_above_measured_percent": 3.5, "vCPU_hours": 9.5, "longest_run": "Our DFT code, HSEsol relaxation (12 atoms, 32 k-points, spin-polarised, 8 steps): 16 min on 16 vCPUs (AMD EPYC)"}, {"method": "PBE0, among a few collinear orders from r²SCAN's search", "program": "our DFT code", "qualified_as": {"magnetic order": "its energy against the other sort of order wasn't established"}, "values": {"magnetic order": "antiferromagnetic"}, "volume_above_measured_percent": 11.9, "vCPU_hours": 12, "longest_run": "Our DFT code, PBE0 relaxation (12 atoms, 32 k-points, spin-polarised, 12 steps): 16 min on 16 vCPUs (Intel Xeon)"}, {"method": "r²SCAN0, among a few collinear orders from r²SCAN's search", "program": "our DFT code", "values": {"magnetic order": "antiferromagnetic"}, "volume_above_measured_percent": 2.9, "vCPU_hours": 9.2, "longest_run": "Our DFT code, r²SCAN0 relaxation (12 atoms, 32 k-points, spin-polarised, 7 steps): 16 min on 16 vCPUs (AMD EPYC)"}, {"method": "r²SCANh, among a few collinear orders from r²SCAN's search", "program": "our DFT code", "values": {"magnetic order": "antiferromagnetic"}, "volume_above_measured_percent": 2.9, "vCPU_hours": 8.0, "longest_run": "Our DFT code, r²SCANh relaxation (12 atoms, 32 k-points, spin-polarised, 6 steps): 11 min on 16 vCPUs (AMD EPYC)"}]}, "without_a_value": [{"methods": ["AM05 in VASP", "revTPSS in VASP"], "why": "It gave no result. The electrons did not reach self-consistency."}, {"methods": ["SCAN in VASP"], "why": "Our set-up doesn't run it."}, {"methods": ["r²SCAN-L in VASP"], "why": "Our set-up doesn't run it."}, {"methods": ["OFR2 in VASP"], "why": "Our set-up doesn't run it."}], "notes_on_the_results": {"notes_on_several_methods": [{"methods": ["BLYP, among collinear orders", "revPBE, among collinear orders", "RPBE, among collinear orders", "B3LYP, among a few collinear orders from r²SCAN's search"], "note": "Its relaxation moved far from the starting structure, so its bonding may differ from the real crystal's."}, {"methods": ["BLYP, among collinear orders", "revPBE, among collinear orders", "RPBE, among collinear orders", "B3LYP, among a few collinear orders from r²SCAN's search"], "note": "Its layers, chains or molecules are all but unbound in this functional, so its volume probably depends on where the relaxation stopped."}, {"methods": ["r²SCAN+D3, among collinear orders", "r²SCAN+D4, among collinear orders", "r²SCAN+rVV10, among collinear orders", "r²SCAN, among collinear orders in our DFT code", "r²SCAN, among collinear orders in VASP 6.6.1"], "note": "By our own fit to the orders' energies, the couplings compete. So a non-collinear order, which this search leaves out, may be lower."}]}}